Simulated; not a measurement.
{"formula": "MnO", "space_group": "Fm-3m", "property": "thermal expansion", "units": {"linear thermal expansion": "10⁻⁶/K"}, "notes": ["The starting structure is a measured one from the Crystallography Open Database, with 2 atoms in the primitive cell.", "The ground states with a U are in r²SCAN+U (U = 1.7 eV on Mn).", "Each ground state has the lowest of a few collinear magnetic orders, which needn't be the real crystal's.", "A method without structure_from relaxed the crystal itself. Its time sums all of its runs on this crystal, with any search of magnetic orders. A method with structure_from starts from that ground state, whose runs its time leaves out, and so does one with relaxed_again_from, which then relaxes the crystal by its own method. Runs on elements and free atoms, which many crystals share, are mostly left out too. Machines differ, so like runs' times can differ severalfold. K-points are counted before symmetry."], "measured": [{"quantity": "linear thermal expansion", "value": 11.4, "conditions": "at 293 K, by dilatometry, on a single crystal", "source": "Suzuki et al., Journal of Physics of the Earth, 1979"}], "calculated": {"learned potentials": [{"method": "PET-OMat, quasi-harmonic to first order, on a structure that the potential relaxed and DFT didn't, at 300 K", "program": "the learned potential PET-OMat", "relaxed_again_from": "r²SCAN+U", "calculation": "quasi-harmonic phonons in a learned potential", "notes": ["This first-order formula was chosen here over the full quasi-harmonic one because it matched measured expansions better, and this crystal may have been among those compared."], "values": {"linear thermal expansion": 13.6}, "minus_measured": {"linear thermal expansion": 2.2}, "vCPU_hours": 0.074, "longest_run": "The learned potential PET-OMat, relaxation, and quasi-harmonic phonons in supercells (2-atom unit cell): 47 s on 4 vCPUs (AMD EPYC)"}], "GGAs": [{"method": "PBEsol, quasi-harmonic to first order, at 300 K, on the crystal relaxed again in that", "program": "The DFT code; the learned potential PET-OMat", "relaxed_again_from": "r²SCAN+U", "calculation": "quasi-harmonic phonons", "magnetic_order_of_its_ground_state": "antiferromagnetic", "qualified_as": {"linear thermal expansion": "relaxed again into space group R-3m"}, "notes": ["Learned potentials only chose its wavevectors and screened its stability.", "This first-order formula was chosen here over the full quasi-harmonic one because it matched measured expansions better, and this crystal may have been among those compared."], "values": {"linear thermal expansion": 12.3}, "minus_measured": {"linear thermal expansion": 0.9}, "vCPU_hours": 22, "longest_run": "PBEsol single point (24 atoms, 224 k-points, spin-polarised): 3.5 min on 16 vCPUs (Intel Xeon)", "notes_on_the_results": {"notes": ["In PBEsol the crystal relaxed again into space group R-3m. So a difference from a value for the ground state's structure may be partly the structure's."]}}], "functionals with a Hubbard U": [{"method": "r²SCAN+U, quasi-harmonic to first order, at 300 K", "program": "The DFT code; the learned potential PET-OMat", "structure_from": "r²SCAN+U", "calculation": "quasi-harmonic phonons", "magnetic_order_of_its_ground_state": "antiferromagnetic", "notes": ["Learned potentials only chose its wavevectors and screened its stability.", "This first-order formula was chosen here over the full quasi-harmonic one because it matched measured expansions better, and this crystal may have been among those compared."], "values": {"linear thermal expansion": 11.8}, "minus_measured": {"linear thermal expansion": 0.4}, "vCPU_hours": 5.4, "longest_run": "r²SCAN+U single point (16 atoms, 144 k-points, spin-polarised): 1.8 min on 16 vCPUs (Intel Xeon)"}]}, "without_a_value": [{"methods": ["quasi-harmonic phonons in a learned potential (potential: PET-MAD)"], "why": "Our set-up doesn't run it: PET-MAD learned from calculations without spin."}, {"methods": ["quasi-harmonic phonons in a learned potential (potential: PET-OMAD)"], "why": "Our set-up doesn't run it: PET-OMAD learned from calculations without spin."}]}